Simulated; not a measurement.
{"formula": "Zn2Te3O8", "space_group": "C2/c", "property": "formation and cohesive energy", "units": {"formation energy": "eV per atom", "cohesive energy": "eV per atom"}, "notes": ["A measured enthalpy of formation is usually for about 298 K, and from the elements in their standard states. It includes zero-point motion and the heat that the compound and its elements take up from 0 K, which a calculated formation energy leaves out.", "The measured volume is a single paper's, mostly at room temperature, and other papers' can differ from it by 1 or 2%.", "The starting structure is a measured one from the Crystallography Open Database, with 26 atoms in the primitive cell.", "A method without structure_from relaxed the crystal itself. Its time sums all of its runs on this crystal, with any search of magnetic orders. A method with structure_from starts from that ground state, whose runs its time leaves out, and so does one with relaxed_again_from, which then relaxes the crystal by its own method. Runs on elements and free atoms, which many crystals share, are mostly left out too. Machines differ, so like runs' times can differ severalfold. K-points are counted before symmetry."], "caution": "Some of these results are doubtful; see the notes after them.", "measured": [{"quantity": "enthalpy of formation", "value": -1.373, "conditions": "at 298 K, by acid-solution calorimetry, taken here to be of the form with space group C2/c", "source": "Majzlan et al., Geochemistry, 2022"}, {"quantity": "cohesive energy", "value": 3.67, "conditions": "as an enthalpy, which we made from the first enthalpy of formation above and the elements' measured enthalpies of atomisation at 298 K", "source": "for the elements, Cox et al., CODATA Key Values for Thermodynamics, 1989; Grønvold et al., The Actinide Chalcogenides, 1984, as quoted by Chandrasekharaiah and Margrave, J. Phys. Chem. Ref. Data 23, 499, 1994", "remark": "Vibrations, and the free atoms' spin–orbit coupling, usually put such a value below the cohesive energy that is calculated without them, most of all with light or with heavy elements."}], "calculated": {"the local density approximation": [{"method": "LDA", "program": "dft", "notes": ["Its PAW files were made for PBE, and in tests two programs' LDA formation energies typically differed by 0.01 eV per atom, and by 0.02 in oxides."], "values": {"formation energy": -1.424}, "minus_measured": {"formation energy": -0.051}, "volume_above_measured_percent": -6.7, "vCPU_hours": 0.17, "longest_run": "LDA single point (26 atoms, 30 k-points, spin-polarised): 34 s on 4 vCPUs (Intel Xeon)"}], "GGAs": [{"method": "BLYP", "program": "dft", "caution": "Some of these results are doubtful; see the notes after them.", "values": {"formation energy": -1.147}, "minus_measured": {"formation energy": 0.226}, "volume_above_measured_percent": 22.4, "vCPU_hours": 0.38, "longest_run": "BLYP single point (26 atoms, 24 k-points, spin-polarised): 36 s on 4 vCPUs (Intel Xeon)"}, {"method": "PBE", "program": "dft", "values": {"formation energy": -1.142}, "minus_measured": {"formation energy": 0.231}, "volume_above_measured_percent": 5.7, "vCPU_hours": 0.24, "longest_run": "PBE single point with band energies (26 atoms, 24 k-points, bands at 63 k-points): 15 s on 16 vCPUs (AMD EPYC)"}, {"method": "PBEsol", "program": "dft", "values": {"formation energy": -1.211}, "minus_measured": {"formation energy": 0.162}, "volume_above_measured_percent": -1.8, "vCPU_hours": 0.31, "longest_run": "PBEsol single point with band energies (26 atoms, 24 k-points, bands at 30 k-points): 37 s on 4 vCPUs (Intel Xeon)"}, {"method": "revPBE", "program": "dft", "caution": "Some of these results are doubtful; see the notes after them.", "values": {"formation energy": -1.024}, "minus_measured": {"formation energy": 0.349}, "volume_above_measured_percent": 22.9, "vCPU_hours": 0.59, "longest_run": "revPBE relaxation (26 atoms, 24 k-points, 12 steps): 39 s on 16 vCPUs (Intel Xeon)"}, {"method": "RPBE", "program": "dft", "caution": "Some of these results are doubtful; see the notes after them.", "values": {"formation energy": -1.022}, "minus_measured": {"formation energy": 0.351}, "volume_above_measured_percent": 31.1, "vCPU_hours": 0.34, "longest_run": "RPBE single point (26 atoms, 24 k-points, spin-polarised): 36 s on 4 vCPUs (Intel Xeon)"}], "GGAs with dispersion forces": [{"method": "PBE+D3", "program": "dft", "values": {"formation energy": -1.176}, "minus_measured": {"formation energy": 0.197}, "volume_above_measured_percent": -0.1, "vCPU_hours": 0.23, "longest_run": "PBE+D3 single point (26 atoms, 24 k-points, spin-polarised): 29 s on 4 vCPUs (Intel Xeon)"}, {"method": "revPBE+D3", "program": "dft", "values": {"formation energy": -1.088}, "minus_measured": {"formation energy": 0.285}, "volume_above_measured_percent": -0.7, "vCPU_hours": 0.21, "longest_run": "revPBE+D3 single point with band energies (26 atoms, 24 k-points, bands at 30 k-points): 36 s on 4 vCPUs (Intel Xeon)"}], "meta-GGAs": [{"method": "r²SCAN", "program": "dft", "values": {"formation energy": -1.279, "cohesive energy": 3.78}, "minus_measured": {"formation energy": 0.094, "cohesive energy": 0.11}, "volume_above_measured_percent": -0.3, "vCPU_hours": 0.47, "longest_run": "r²SCAN single point (26 atoms, 98 k-points): 49 s on 4 vCPUs (Intel Xeon Platinum 8375C)"}, {"method": "r²SCAN+D3", "program": "dft", "values": {"formation energy": -1.301}, "minus_measured": {"formation energy": 0.072}, "volume_above_measured_percent": -2.5, "vCPU_hours": 0.21, "longest_run": "r²SCAN+D3 single point (26 atoms, 24 k-points, spin-polarised): 44 s on 4 vCPUs (Intel Xeon)"}, {"method": "r²SCAN+D4", "program": "dft", "values": {"formation energy": -1.318}, "minus_measured": {"formation energy": 0.055}, "volume_above_measured_percent": -2.2, "vCPU_hours": 0.3, "longest_run": "r²SCAN+D4 single point (26 atoms, 24 k-points, spin-polarised): 43 s on 4 vCPUs (Intel Xeon)"}, {"method": "r²SCAN+rVV10", "program": "dft", "values": {"formation energy": -1.327, "cohesive energy": 3.92}, "minus_measured": {"formation energy": 0.046, "cohesive energy": 0.25}, "volume_above_measured_percent": -2.9, "vCPU_hours": 0.26, "longest_run": "r²SCAN+rVV10 relaxation (26 atoms, 24 k-points, 8 steps): 23 s on 16 vCPUs (Intel Xeon)"}, {"method": "r²SCAN+rVV10, corrected for spin–orbit coupling", "program": "dft", "structure_from": "r²SCAN+rVV10", "spin_orbit_shift_from": {"formation energy": "r²SCAN+rVV10+SOC"}, "values": {"formation energy": -1.314}, "minus_measured": {"formation energy": 0.059}, "vCPU_hours": 0.062, "longest_run": "r²SCAN+rVV10+SOC single point with band energies (26 atoms, 24 k-points, bands at 12 k-points): 14 s on 16 vCPUs (AMD EPYC)"}, {"method": "r²SCAN, corrected for spin–orbit coupling", "program": "dft", "structure_from": "r²SCAN", "spin_orbit_shift_from": {"formation energy": "r²SCAN+SOC"}, "values": {"formation energy": -1.267}, "minus_measured": {"formation energy": 0.106}, "vCPU_hours": 0.071, "longest_run": "r²SCAN+SOC single point with band energies (26 atoms, 24 k-points, bands at 13 k-points): 16 s on 16 vCPUs (Intel Xeon)"}], "hybrid functionals": [{"method": "B3LYP", "program": "dft", "caution": "Some of these results are doubtful; see the notes after them.", "values": {"formation energy": -1.203}, "minus_measured": {"formation energy": 0.17}, "volume_above_measured_percent": 12.8, "vCPU_hours": 0.76, "longest_run": "r²SCAN single point (26 atoms, 98 k-points): 49 s on 4 vCPUs (Intel Xeon Platinum 8375C)"}, {"method": "HSE06", "program": "dft", "values": {"formation energy": -1.169}, "minus_measured": {"formation energy": 0.204}, "volume_above_measured_percent": 2.3, "vCPU_hours": 0.64, "longest_run": "r²SCAN single point with band energies (26 atoms, 24 k-points, bands at 64 k-points): 94 s on 4 vCPUs (Intel Xeon Platinum 8175M)"}, {"method": "HSE06+D3", "program": "dft", "values": {"formation energy": -1.195}, "minus_measured": {"formation energy": 0.178}, "volume_above_measured_percent": -3.8, "vCPU_hours": 0.88, "longest_run": "HSE06+D3 relaxation (26 atoms, 9 k-points, 6 steps): 77 s on 16 vCPUs (Intel Xeon)"}, {"method": "HSEsol", "program": "dft", "values": {"formation energy": -1.234}, "minus_measured": {"formation energy": 0.139}, "volume_above_measured_percent": -3.1, "vCPU_hours": 1.4, "longest_run": "HSEsol relaxation (26 atoms, 9 k-points, 7 steps): 2.8 min on 16 vCPUs (AMD EPYC)"}, {"method": "PBE0", "program": "dft", "values": {"formation energy": -1.179}, "minus_measured": {"formation energy": 0.194}, "volume_above_measured_percent": 2.0, "vCPU_hours": 0.67, "longest_run": "PBE0 relaxation (26 atoms, 9 k-points, 8 steps): 50 s on 16 vCPUs (AMD EPYC)"}, {"method": "r²SCAN0", "program": "dft", "values": {"formation energy": -1.268}, "minus_measured": {"formation energy": 0.105}, "volume_above_measured_percent": -1.6, "vCPU_hours": 1.5, "longest_run": "r²SCAN0 relaxation (26 atoms, 9 k-points, 7 steps): 2.6 min on 16 vCPUs (Intel Xeon)"}, {"method": "r²SCANh", "program": "dft", "values": {"formation energy": -1.275}, "minus_measured": {"formation energy": 0.098}, "volume_above_measured_percent": -0.8, "vCPU_hours": 0.73, "longest_run": "r²SCAN single point (26 atoms, 98 k-points): 49 s on 4 vCPUs (Intel Xeon Platinum 8375C)"}, {"method": "HSE06, corrected for spin–orbit coupling", "program": "dft", "structure_from": "HSE06", "spin_orbit_shift_from": {"formation energy": "r²SCAN+SOC"}, "values": {"formation energy": -1.156}, "minus_measured": {"formation energy": 0.217}, "vCPU_hours": 1.8, "longest_run": "HSE06+SOC single point with band energies (26 atoms, 15 k-points, bands at 2 k-points): 3.2 min on 32 vCPUs (Intel Xeon)"}]}, "notes_on_the_results": {"notes_on_several_methods": [{"methods": ["BLYP", "revPBE", "RPBE", "B3LYP"], "note": "Its relaxation moved far from the starting structure, so its bonding may differ from the real crystal's."}]}}